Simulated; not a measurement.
{"formula": "CrB2", "space_group": "P6/mmm", "property": "formation and cohesive energy", "units": {"formation energy": "eV per atom", "cohesive energy": "eV per atom"}, "notes": ["A measured enthalpy of formation is usually for about 298 K, and from the elements in their standard states. It includes zero-point motion and the heat that the compound and its elements take up from 0 K, which a calculated formation energy leaves out.", "The measured volume is a single paper's, mostly at room temperature, and other papers' can differ from it by 1 or 2%.", "The starting structure is a measured one from the Crystallography Open Database, with 3 atoms in the primitive cell.", "Each ground state has the lowest of a few collinear magnetic orders, which needn't be the real crystal's.", "A method without structure_from relaxed the crystal itself. Its time sums all of its runs on this crystal, with any search of magnetic orders. A method with structure_from starts from that ground state, whose runs its time leaves out, and so does one with relaxed_again_from, which then relaxes the crystal by its own method. Runs on elements and free atoms, which many crystals share, are mostly left out too. Machines differ, so like runs' times can differ severalfold. K-points are counted before symmetry."], "measured": [{"quantity": "enthalpy of formation", "value": -0.412, "conditions": "at 298 K, by solute-solvent drop calorimetry, taken here to be of the form with space group P6/mmm", "source": "quoted by Colinet and Tedenac, Crystals, 2015"}, {"quantity": "cohesive energy", "value": 5.69, "conditions": "as an enthalpy, which we made from the first enthalpy of formation above and the elements' measured enthalpies of atomisation at 298 K", "source": "for the elements, McBride et al., NASA Glenn Coefficients for Calculating Thermodynamic Properties of Individual Species, 2002; Cox et al., CODATA Key Values for Thermodynamics, 1989", "remark": "Vibrations, and the free atoms' spin–orbit coupling, usually put such a value below the cohesive energy that is calculated without them, most of all with light or with heavy elements."}], "calculated": {"learned potentials": [{"method": "MACE-MPA-0 (a learned potential that was trained on PBE), at its own relaxed structure and not DFT's", "program": "UPET 0.3.1; MACE 0.3.16; ASE 3.30", "values": {"formation energy": -0.353}, "minus_measured": {"formation energy": 0.059}, "vCPU_hours": 0.36, "longest_run": "The learned potentials MACE-MPA-0, PET-MAD, PET-OMat and PET-OMATPES, relaxation in each (12 atoms): 28 s on 4 vCPUs (AMD EPYC)", "time_is_shared_with": ["PET-OMATPES", "PET-OMat"]}, {"method": "PET-OMat (a learned potential that was trained on PBE), at its own relaxed structure and not DFT's", "program": "UPET 0.3.1; MACE 0.3.16; ASE 3.30", "values": {"formation energy": -0.342}, "minus_measured": {"formation energy": 0.07}, "vCPU_hours": 0.36, "longest_run": "The learned potentials MACE-MPA-0, PET-MAD, PET-OMat and PET-OMATPES, relaxation in each (12 atoms): 28 s on 4 vCPUs (AMD EPYC)", "time_is_shared_with": ["PET-OMATPES", "MACE-MPA-0"]}, {"method": "PET-OMATPES (a learned potential that was trained on r²SCAN), at its own relaxed structure and not DFT's", "program": "UPET 0.3.1; MACE 0.3.16; ASE 3.30", "notes": ["In our tests against r²SCAN, PET-OMATPES's formation energies were typically 0.2 eV too low for each Cr (with a scatter of 0.15)."], "values": {"formation energy": -0.417}, "minus_measured": {"formation energy": -0.005}, "vCPU_hours": 0.36, "longest_run": "The learned potentials MACE-MPA-0, PET-MAD, PET-OMat and PET-OMATPES, relaxation in each (12 atoms): 28 s on 4 vCPUs (AMD EPYC)", "time_is_shared_with": ["PET-OMat", "MACE-MPA-0"]}], "the local density approximation": [{"method": "LDA", "program": "our DFT code", "notes": ["Its PAW files were made for PBE, and in tests two programs' LDA formation energies typically differed by 0.01 eV per atom, and by 0.02 in oxides."], "values": {"formation energy": -0.379}, "minus_measured": {"formation energy": 0.033}, "volume_above_measured_percent": -8.3, "magnetic_order": "antiferromagnetic, undecided", "vCPU_hours": 0.89, "longest_run": "Our DFT code, LDA single point (6 atoms, 5,808 k-points, spin-polarised): 39 s on 4 vCPUs (Intel Xeon)"}], "GGAs": [{"method": "AM05", "program": "VASP 6.6.1", "values": {"formation energy": -0.399}, "minus_measured": {"formation energy": 0.013}, "volume_above_measured_percent": -6.1, "magnetic_order": "antiferromagnetic"}, {"method": "BLYP", "program": "our DFT code", "values": {"formation energy": -0.256}, "minus_measured": {"formation energy": 0.156}, "volume_above_measured_percent": 2.2, "magnetic_order": "antiferromagnetic", "vCPU_hours": 0.33, "longest_run": "Our DFT code, BLYP relaxation (6 atoms, 792 k-points, spin-polarised, 5 steps): 26 s on 4 vCPUs (Intel Xeon)"}, {"method": "PBE", "program": "VASP 6.6.1", "values": {"formation energy": -0.354}, "minus_measured": {"formation energy": 0.058}, "volume_above_measured_percent": -1.6, "magnetic_order": "antiferromagnetic"}, {"method": "PBE", "program": "our DFT code", "values": {"formation energy": -0.355}, "minus_measured": {"formation energy": 0.057}, "volume_above_measured_percent": -1.7, "magnetic_order": "antiferromagnetic", "vCPU_hours": 1.3, "longest_run": "Our DFT code, PBE single point (12 atoms, 3,168 k-points, spin-polarised): 54 s on 16 vCPUs (AMD EPYC)"}, {"method": "PBEsol", "program": "our DFT code", "values": {"formation energy": -0.384}, "minus_measured": {"formation energy": 0.028}, "volume_above_measured_percent": -4.4, "magnetic_order": "antiferromagnetic", "vCPU_hours": 1.6, "longest_run": "Our DFT code, PBEsol single point (6 atoms, 6,912 k-points, spin-polarised): 91 s on 4 vCPUs (Intel Xeon)"}, {"method": "PBEsol", "program": "VASP 6.6.1", "values": {"formation energy": -0.387}, "minus_measured": {"formation energy": 0.025}, "volume_above_measured_percent": -4.9, "magnetic_order": "antiferromagnetic"}, {"method": "revPBE", "program": "our DFT code", "values": {"formation energy": -0.347}, "minus_measured": {"formation energy": 0.065}, "volume_above_measured_percent": 0.2, "magnetic_order": "antiferromagnetic", "vCPU_hours": 1.2, "longest_run": "Our DFT code, revPBE single point (12 atoms, 3,168 k-points, spin-polarised): 73 s on 16 vCPUs (AMD EPYC)"}, {"method": "RPBE", "program": "our DFT code", "values": {"formation energy": -0.344}, "minus_measured": {"formation energy": 0.068}, "volume_above_measured_percent": 0.8, "magnetic_order": "antiferromagnetic", "vCPU_hours": 0.65, "longest_run": "Our DFT code, RPBE relaxation (6 atoms, 792 k-points, spin-polarised, 5 steps): 66 s on 4 vCPUs (Intel Xeon)"}], "GGAs with dispersion forces": [{"method": "BEEF-vdW", "program": "VASP 6.6.1", "values": {"formation energy": -0.356}, "minus_measured": {"formation energy": 0.056}, "volume_above_measured_percent": -0.9, "magnetic_order": "antiferromagnetic"}, {"method": "optB86b-vdW", "program": "VASP 6.6.1", "values": {"formation energy": -0.35}, "minus_measured": {"formation energy": 0.062}, "volume_above_measured_percent": -2.3, "magnetic_order": "antiferromagnetic"}, {"method": "optB88-vdW", "program": "VASP 6.6.1", "values": {"formation energy": -0.317}, "minus_measured": {"formation energy": 0.095}, "volume_above_measured_percent": -1.1, "magnetic_order": "antiferromagnetic"}, {"method": "PBE+D3", "program": "our DFT code", "values": {"formation energy": -0.395}, "minus_measured": {"formation energy": 0.017}, "volume_above_measured_percent": -4.4, "magnetic_order": "antiferromagnetic", "vCPU_hours": 1.4, "longest_run": "Our DFT code, PBE+D3 single point (12 atoms, 3,456 k-points, spin-polarised): 48 s on 16 vCPUs (AMD EPYC)"}, {"method": "rev-vdW-DF2", "program": "VASP 6.6.1", "values": {"formation energy": -0.347}, "minus_measured": {"formation energy": 0.065}, "volume_above_measured_percent": -2.4, "magnetic_order": "antiferromagnetic"}, {"method": "revPBE+D3", "program": "our DFT code", "values": {"formation energy": -0.43}, "minus_measured": {"formation energy": -0.018}, "volume_above_measured_percent": -5.6, "magnetic_order": "antiferromagnetic", "vCPU_hours": 2.3, "longest_run": "Our DFT code, revPBE+D3 single point with band energies (12 atoms, 3,456 k-points, bands at 390 k-points, spin-polarised): 85 s on 16 vCPUs (AMD EPYC)"}, {"method": "rVV10", "program": "VASP 6.6.1", "values": {"formation energy": -0.288}, "minus_measured": {"formation energy": 0.124}, "volume_above_measured_percent": -1.2, "magnetic_order": "antiferromagnetic"}, {"method": "vdW-DF-cx", "program": "VASP 6.6.1", "values": {"formation energy": -0.366}, "minus_measured": {"formation energy": 0.046}, "volume_above_measured_percent": -2.9, "magnetic_order": "antiferromagnetic"}, {"method": "vdW-DF2", "program": "VASP 6.6.1", "values": {"formation energy": -0.206}, "minus_measured": {"formation energy": 0.206}, "volume_above_measured_percent": 2.7, "magnetic_order": "antiferromagnetic"}, {"method": "vdW-DF3-opt2", "program": "VASP 6.6.1", "values": {"formation energy": -0.35}, "minus_measured": {"formation energy": 0.062}, "volume_above_measured_percent": -2.8, "magnetic_order": "antiferromagnetic"}, {"method": "BEEF-vdW, with its ensemble's spread", "program": "VASP 6.6.1", "relaxed_again_from": "r²SCAN", "magnetic_order_of_its_ground_state": "antiferromagnetic", "uncertainty_of_the_calculation": {"formation energy": 0.1}, "values": {"formation energy": -0.356}, "minus_measured": {"formation energy": 0.056}}], "meta-GGAs": [{"method": "LAK", "program": "VASP 6.6.1", "values": {"formation energy": -0.314}, "minus_measured": {"formation energy": 0.098}, "volume_above_measured_percent": 2.8, "magnetic_order": "ferromagnetic, undecided"}, {"method": "MS2", "program": "VASP 6.6.1", "notes": ["In our tests on magnetic metals, MS2's runs in VASP on one structure settled in states up to 0.17 eV per atom apart."], "values": {"formation energy": -0.322}, "minus_measured": {"formation energy": 0.09}, "volume_above_measured_percent": -1.2, "magnetic_order": "antiferromagnetic"}, {"method": "revTPSS", "program": "VASP 6.6.1", "notes": ["In our tests this functional took one or more elements, which it isn't run on, to energies that seem too low by over 0.1 eV per atom. A compound could do the same."], "values": {"formation energy": -0.41}, "minus_measured": {"formation energy": 0.002}, "volume_above_measured_percent": -3.3, "magnetic_order": "antiferromagnetic"}, {"method": "r²SCAN", "program": "our DFT code", "values": {"formation energy": -0.351, "cohesive energy": 5.64}, "minus_measured": {"formation energy": 0.061, "cohesive energy": -0.05}, "volume_above_measured_percent": 0.0, "magnetic_order": "antiferromagnetic", "vCPU_hours": 0.73, "longest_run": "Our DFT code, r²SCAN relaxation (6 atoms, 882 k-points, spin-polarised, 5 steps): 82 s on 4 vCPUs (Intel Xeon)"}, {"method": "r²SCAN", "program": "VASP 6.6.1", "values": {"formation energy": -0.356, "cohesive energy": 5.62}, "minus_measured": {"formation energy": 0.056, "cohesive energy": -0.07}, "volume_above_measured_percent": 0.2, "magnetic_order": "antiferromagnetic"}, {"method": "r²SCAN", "program": "ABINIT 10.8.3", "values": {"formation energy": -0.357}, "minus_measured": {"formation energy": 0.055}, "volume_above_measured_percent": 0.0, "magnetic_order": "antiferromagnetic"}, {"method": "r²SCAN+D3", "program": "our DFT code", "values": {"formation energy": -0.374}, "minus_measured": {"formation energy": 0.038}, "volume_above_measured_percent": -1.4, "magnetic_order": "antiferromagnetic", "vCPU_hours": 0.77, "longest_run": "Our DFT code, r²SCAN+D3 single point (6 atoms, 1,848 k-points, spin-polarised): 45 s on 4 vCPUs (Intel Xeon)"}, {"method": "r²SCAN+D4", "program": "our DFT code", "values": {"formation energy": -0.388}, "minus_measured": {"formation energy": 0.024}, "volume_above_measured_percent": -1.3, "magnetic_order": "antiferromagnetic", "vCPU_hours": 0.6, "longest_run": "Our DFT code, r²SCAN+D4 relaxation (6 atoms, 882 k-points, spin-polarised, 6 steps): 51 s on 4 vCPUs (Intel Xeon)"}, {"method": "r²SCAN+rVV10", "program": "our DFT code", "values": {"formation energy": -0.363, "cohesive energy": 5.81}, "minus_measured": {"formation energy": 0.049, "cohesive energy": 0.12}, "volume_above_measured_percent": -0.5, "magnetic_order": "antiferromagnetic", "vCPU_hours": 1.0, "longest_run": "Our DFT code, r²SCAN+rVV10 relaxation (6 atoms, 810 k-points, spin-polarised, 7 steps): 51 s on 16 vCPUs (AMD EPYC)"}, {"method": "SCAN", "program": "VASP 6.6.1", "values": {"formation energy": -0.319}, "minus_measured": {"formation energy": 0.093}, "volume_above_measured_percent": -0.7, "magnetic_order": "antiferromagnetic"}], "hybrid functionals": [{"method": "B3LYP", "program": "our DFT code", "values": {"formation energy": -0.206}, "minus_measured": {"formation energy": 0.206}, "volume_above_measured_percent": 3.8, "magnetic_order": "ferromagnetic, undecided", "vCPU_hours": 10, "longest_run": "Our DFT code, B3LYP relaxation (6 atoms, 540 k-points, spin-polarised, 6 steps): 18 min on 16 vCPUs (AMD EPYC)"}, {"method": "HSE06", "program": "our DFT code", "values": {"formation energy": -0.267}, "minus_measured": {"formation energy": 0.145}, "volume_above_measured_percent": 1.5, "magnetic_order": "ferromagnetic, undecided", "vCPU_hours": 6.9, "longest_run": "Our DFT code, HSE06 relaxation (6 atoms, 540 k-points, spin-polarised, 6 steps): 12 min on 16 vCPUs (AMD EPYC)"}, {"method": "HSE06+D3", "program": "our DFT code", "values": {"formation energy": -0.329}, "minus_measured": {"formation energy": 0.083}, "volume_above_measured_percent": -1.9, "magnetic_order": "ferromagnetic, undecided", "vCPU_hours": 6.8, "longest_run": "Our DFT code, HSE06+D3 relaxation (6 atoms, 540 k-points, spin-polarised, 5 steps): 10 min on 16 vCPUs (AMD EPYC)"}, {"method": "HSEsol", "program": "our DFT code", "values": {"formation energy": -0.31}, "minus_measured": {"formation energy": 0.102}, "volume_above_measured_percent": -0.8, "magnetic_order": "ferromagnetic, undecided", "vCPU_hours": 7.3, "longest_run": "Our DFT code, HSEsol relaxation (6 atoms, 540 k-points, spin-polarised, 5 steps): 12 min on 16 vCPUs (AMD EPYC)"}, {"method": "PBE0", "program": "our DFT code", "values": {"formation energy": -0.26}, "minus_measured": {"formation energy": 0.152}, "volume_above_measured_percent": 1.3, "magnetic_order": "ferromagnetic, undecided", "vCPU_hours": 11, "longest_run": "Our DFT code, PBE0 relaxation (6 atoms, 540 k-points, spin-polarised, 6 steps): 20 min on 16 vCPUs (AMD EPYC)"}, {"method": "r²SCAN0", "program": "our DFT code", "values": {"formation energy": -0.227}, "minus_measured": {"formation energy": 0.185}, "volume_above_measured_percent": 1.7, "magnetic_order": "ferromagnetic, undecided", "vCPU_hours": 8.7, "longest_run": "Our DFT code, r²SCAN0 relaxation (6 atoms, 540 k-points, spin-polarised, 6 steps): 7.2 min on 16 vCPUs (AMD EPYC)"}, {"method": "r²SCANh", "program": "our DFT code", "values": {"formation energy": -0.3}, "minus_measured": {"formation energy": 0.112}, "volume_above_measured_percent": 1.4, "magnetic_order": "antiferromagnetic, undecided", "vCPU_hours": 6.8, "longest_run": "Our DFT code, r²SCANh relaxation (6 atoms, 540 k-points, spin-polarised, 6 steps): 11 min on 16 vCPUs (AMD EPYC)"}], "the RPA": [{"method": "RPA", "program": "VASP 6.6.1", "structure_from": "r²SCAN", "magnetic_order_of_its_ground_state": "antiferromagnetic", "uncertainty_of_the_calculation": {"formation energy": 0.04, "cohesive energy": 0.06}, "notes": ["In our two tests on magnetic alloys the RPA was no surer than r²SCAN: both came within 0.02 eV per atom of CoPt's measured formation enthalpy, and bound FePt about 0.1 too strongly.", "The RPA's orbitals, r²SCAN's and not PBEsol's, were chosen here partly because they matched measured energies and volumes slightly better, in tests that may have included this crystal."], "values": {"formation energy": -0.34, "cohesive energy": 5.27}, "minus_measured": {"formation energy": 0.07, "cohesive energy": -0.42}}]}, "without_a_value": [{"methods": ["PBE+U in our DFT code"], "why": "Our set-up doesn't run it: PBE+U's Hubbard U and elements' energies were fitted to oxides, and don't hold in an alloy."}, {"methods": ["r²SCAN-L in VASP"], "why": "It gave no result. The electrons settled in another state when the bands were calculated."}, {"methods": ["OFR2 in VASP"], "why": "Our set-up doesn't run it."}, {"methods": ["AFQMC on cohesion, on r²SCAN in our DFT code"], "why": "Our set-up doesn't run it: As it's set up here, AFQMC walks closed shells at one k-point, so it takes only an insulator without moments, and this crystal isn't one."}, {"methods": ["diffusion Monte Carlo on cohesion, on r²SCAN in our DFT code"], "why": "Our set-up doesn't run it: As it's set up here, diffusion Monte Carlo takes only an insulator without moments, and this crystal isn't one."}]}